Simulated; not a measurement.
{"formula": "KZnF3", "space_group": "Pm-3m", "property": "permittivity and refractive index", "units": {}, "notes": ["A static permittivity can change greatly with temperature where a phonon is soft.", "The starting structure is a measured one from the Crystallography Open Database, with 5 atoms in the primitive cell.", "A method without structure_from relaxed the crystal itself. Its time sums all of its runs on this crystal, with any search of magnetic orders. A method with structure_from starts from that ground state, whose runs its time leaves out, and so does one with relaxed_again_from, which then relaxes the crystal by its own method. Runs on elements and free atoms, which many crystals share, are mostly left out too. Machines differ, so like runs' times can differ severalfold. K-points are counted before symmetry."], "measured": [{"quantity": "static permittivity", "value": 8.6, "conditions": "at room temperature, by far-infrared reflectivity, on a single crystal", "source": "arXiv:2110.13026, 2021"}, {"quantity": "electronic permittivity", "value": 2.17, "conditions": "at room temperature, by infrared reflectivity, on a single crystal", "source": "arXiv:2110.13026, 2021"}], "calculated": {"the local density approximation": [{"method": "LDA", "program": "our DFT code", "structure_from": "LDA", "calculation": "the dielectric response", "values": {"static permittivity": 9.34, "electronic permittivity": 2.46}, "minus_measured": {"static permittivity": 0.74, "electronic permittivity": 0.29}, "vCPU_hours": 0.02, "longest_run": "Our DFT code, LDA DFPT Γ-point phonons, permittivity and Born charges with their ground state (5 atoms, 128 k-points): 18 s on 4 vCPUs (AMD EPYC)"}], "GGAs": [{"method": "BLYP", "program": "our DFT code", "structure_from": "BLYP", "calculation": "the dielectric response", "values": {"static permittivity": 11.5, "electronic permittivity": 2.35}, "minus_measured": {"static permittivity": 2.9, "electronic permittivity": 0.18}, "vCPU_hours": 0.021, "longest_run": "Our DFT code, BLYP DFPT Γ-point phonons, permittivity and Born charges with their ground state (5 atoms, 128 k-points): 19 s on 4 vCPUs (AMD EPYC)"}, {"method": "PBE", "program": "our DFT code", "structure_from": "PBE", "calculation": "the dielectric response", "values": {"static permittivity": 10.6, "electronic permittivity": 2.37}, "minus_measured": {"static permittivity": 2.0, "electronic permittivity": 0.2}, "vCPU_hours": 0.011, "longest_run": "Our DFT code, PBE DFPT Γ-point phonons, permittivity and Born charges with their ground state (5 atoms, 128 k-points): 10 s on 4 vCPUs (AMD EPYC)"}, {"method": "PBEsol", "program": "our DFT code", "structure_from": "PBEsol", "calculation": "the dielectric response", "values": {"static permittivity": 9.92, "electronic permittivity": 2.43}, "minus_measured": {"static permittivity": 1.32, "electronic permittivity": 0.26}, "vCPU_hours": 0.019, "longest_run": "Our DFT code, PBEsol DFPT Γ-point phonons, permittivity and Born charges with their ground state (5 atoms, 128 k-points): 17 s on 4 vCPUs (Intel Xeon)"}, {"method": "PBEsol, on the structure from r²SCAN", "program": "our DFT code", "structure_from": "r²SCAN", "calculation": "the electrons' response", "values": {"electronic permittivity": 2.43}, "minus_measured": {"electronic permittivity": 0.26}, "vCPU_hours": 0.0078, "longest_run": "Our DFT code, PBEsol DFPT permittivity and Born charges with their ground state (5 atoms, 128 k-points): 6 s on 4 vCPUs (Intel Xeon)"}, {"method": "revPBE", "program": "our DFT code", "structure_from": "revPBE", "calculation": "the dielectric response", "values": {"static permittivity": 11.6, "electronic permittivity": 2.33}, "minus_measured": {"static permittivity": 3.0, "electronic permittivity": 0.16}, "vCPU_hours": 0.023, "longest_run": "Our DFT code, revPBE DFPT Γ-point phonons, permittivity and Born charges with their ground state (5 atoms, 128 k-points): 21 s on 4 vCPUs (AMD EPYC)"}, {"method": "RPBE", "program": "our DFT code", "structure_from": "RPBE", "calculation": "the dielectric response", "values": {"static permittivity": 11.9, "electronic permittivity": 2.32}, "minus_measured": {"static permittivity": 3.3, "electronic permittivity": 0.15}, "vCPU_hours": 0.026, "longest_run": "Our DFT code, RPBE DFPT Γ-point phonons, permittivity and Born charges with their ground state (5 atoms, 128 k-points): 23 s on 4 vCPUs (Intel Xeon)"}], "GGAs with dispersion forces": [{"method": "PBE+D3", "program": "our DFT code", "structure_from": "PBE+D3", "calculation": "the dielectric response", "values": {"static permittivity": 9.72, "electronic permittivity": 2.38}, "minus_measured": {"static permittivity": 1.12, "electronic permittivity": 0.21}, "vCPU_hours": 0.022, "longest_run": "Our DFT code, PBE+D3 DFPT Γ-point phonons, permittivity and Born charges with their ground state (5 atoms, 128 k-points): 20 s on 4 vCPUs (AMD EPYC)"}, {"method": "revPBE+D3", "program": "our DFT code", "structure_from": "revPBE+D3", "calculation": "the dielectric response", "values": {"static permittivity": 9.67, "electronic permittivity": 2.35}, "minus_measured": {"static permittivity": 1.07, "electronic permittivity": 0.18}, "vCPU_hours": 0.019, "longest_run": "Our DFT code, revPBE+D3 DFPT Γ-point phonons, permittivity and Born charges with their ground state (5 atoms, 128 k-points): 17 s on 4 vCPUs (AMD EPYC)"}], "meta-GGAs": [{"method": "r²SCAN", "program": "our DFT code", "structure_from": "r²SCAN", "calculation": "the dielectric response", "values": {"static permittivity": 8.36, "electronic permittivity": 2.27}, "minus_measured": {"static permittivity": -0.24, "electronic permittivity": 0.1}, "vCPU_hours": 0.028, "longest_run": "Our DFT code, r²SCAN DFPT Γ-point phonons, permittivity and Born charges with their ground state (5 atoms, 128 k-points): 25 s on 4 vCPUs (Intel Xeon)"}, {"method": "r²SCAN", "program": "VASP 6.6.1", "structure_from": "r²SCAN", "calculation": "the dielectric response", "notes": ["VASP calculated the response to a field from finite fields, and the vibrations at Γ from displacements in r²SCAN, for the crystal as our DFT code relaxed it."], "values": {"static permittivity": 8.22, "electronic permittivity": 2.25}, "minus_measured": {"static permittivity": -0.38, "electronic permittivity": 0.08}}, {"method": "r²SCAN", "program": "our DFT code", "structure_from": "r²SCAN+rVV10", "calculation": "the dielectric response", "values": {"electronic permittivity": 2.28}, "minus_measured": {"electronic permittivity": 0.11}, "vCPU_hours": 0.13, "longest_run": "Our DFT code, r²SCAN+rVV10 finite-difference Γ-point phonons with their ground state (5 atoms, 128 k-points): 1.8 min on 4 vCPUs (Intel Xeon)", "time_is_shared_with": ["r²SCAN+rVV10"]}, {"method": "r²SCAN", "program": "our DFT code", "structure_from": "r²SCAN+D4", "calculation": "the dielectric response", "values": {"electronic permittivity": 2.27}, "minus_measured": {"electronic permittivity": 0.1}, "vCPU_hours": 0.027, "longest_run": "Our DFT code, r²SCAN+D4 finite-difference Γ-point phonons with their ground state (5 atoms, 128 k-points): 13 s on 4 vCPUs (AMD EPYC)", "time_is_shared_with": ["r²SCAN+D4"]}, {"method": "r²SCAN with independent particles and r²SCAN's gap", "program": "our DFT code", "structure_from": "r²SCAN", "calculation": "an absorption spectrum", "values": {"electronic permittivity": 2.3}, "minus_measured": {"electronic permittivity": 0.13}, "vCPU_hours": 0.017, "longest_run": "Our DFT code, r²SCAN single point with independent-particle optics (5 atoms, 256 k-points, 18 empty bands): 11 s on 4 vCPUs (AMD EPYC)"}, {"method": "r²SCAN+D3", "program": "our DFT code", "structure_from": "r²SCAN+D3", "calculation": "the dielectric response", "values": {"static permittivity": 8.09, "electronic permittivity": 2.28}, "minus_measured": {"static permittivity": -0.51, "electronic permittivity": 0.11}, "vCPU_hours": 0.022, "longest_run": "Our DFT code, r²SCAN+D3 DFPT Γ-point phonons, permittivity and Born charges with their ground state (5 atoms, 128 k-points): 20 s on 4 vCPUs (AMD EPYC)"}, {"method": "r²SCAN+D4", "program": "our DFT code", "structure_from": "r²SCAN+D4", "calculation": "the dielectric response", "values": {"static permittivity": 8.23}, "minus_measured": {"static permittivity": -0.37}, "vCPU_hours": 0.027, "longest_run": "Our DFT code, r²SCAN+D4 finite-difference Γ-point phonons with their ground state (5 atoms, 128 k-points): 13 s on 4 vCPUs (AMD EPYC)", "time_is_shared_with": ["r²SCAN"]}, {"method": "r²SCAN+rVV10", "program": "our DFT code", "structure_from": "r²SCAN+rVV10", "calculation": "the dielectric response", "values": {"static permittivity": 7.99}, "minus_measured": {"static permittivity": -0.61}, "vCPU_hours": 0.13, "longest_run": "Our DFT code, r²SCAN+rVV10 finite-difference Γ-point phonons with their ground state (5 atoms, 128 k-points): 1.8 min on 4 vCPUs (Intel Xeon)", "time_is_shared_with": ["r²SCAN"]}, {"method": "r²SCAN, on the structure from r²SCAN", "program": "our DFT code", "structure_from": "r²SCAN", "calculation": "the electrons' response", "values": {"electronic permittivity": 2.27}, "minus_measured": {"electronic permittivity": 0.1}, "vCPU_hours": 0.01, "longest_run": "Our DFT code, r²SCAN DFPT permittivity and Born charges with their ground state (5 atoms, 128 k-points): 7 s on 4 vCPUs (Intel Xeon)"}], "hybrid functionals": [{"method": "B3LYP", "program": "our DFT code", "structure_from": "B3LYP", "calculation": "the dielectric response", "values": {"static permittivity": 9.92, "electronic permittivity": 2.18}, "minus_measured": {"static permittivity": 1.32, "electronic permittivity": 0.01}, "vCPU_hours": 0.33, "longest_run": "Our DFT code, B3LYP DFPT Γ-point phonons with their ground state (5 atoms, 128 k-points): 65 s on 16 vCPUs (AMD EPYC)"}, {"method": "HSE06", "program": "our DFT code", "structure_from": "HSE06", "calculation": "the dielectric response", "values": {"static permittivity": 9.32, "electronic permittivity": 2.18}, "minus_measured": {"static permittivity": 0.72, "electronic permittivity": 0.01}, "vCPU_hours": 0.41, "longest_run": "Our DFT code, HSE06 DFPT Γ-point phonons with their ground state (5 atoms, 128 k-points): 48 s on 16 vCPUs (AMD EPYC)"}, {"method": "HSE06+D3", "program": "our DFT code", "structure_from": "HSE06+D3", "calculation": "the dielectric response", "values": {"static permittivity": 8.51, "electronic permittivity": 2.19}, "minus_measured": {"static permittivity": -0.09, "electronic permittivity": 0.02}, "vCPU_hours": 0.6, "longest_run": "Our DFT code, HSE06+D3 DFPT Γ-point phonons with their ground state (5 atoms, 128 k-points): 67 s on 16 vCPUs (Intel Xeon)"}, {"method": "HSE06, on the structure from r²SCAN", "program": "our DFT code", "structure_from": "r²SCAN", "calculation": "the electrons' response", "values": {"electronic permittivity": 2.19}, "minus_measured": {"electronic permittivity": 0.02}, "vCPU_hours": 0.18, "longest_run": "Our DFT code, HSE06 DFPT permittivity and Born charges with their ground state (5 atoms, 32 k-points, 32-point k-mesh for the field's response in a reduced basis, 384-point k-mesh for the sum of the electric susceptibility, 3×3×3 k-mesh for the exact exchange in that response): 37 s on 16 vCPUs (AMD EPYC)"}, {"method": "HSEsol", "program": "our DFT code", "structure_from": "HSEsol", "calculation": "the dielectric response", "values": {"static permittivity": 8.98, "electronic permittivity": 2.22}, "minus_measured": {"static permittivity": 0.38, "electronic permittivity": 0.05}, "vCPU_hours": 0.55, "longest_run": "Our DFT code, HSEsol DFPT Γ-point phonons with their ground state (5 atoms, 128 k-points): 66 s on 16 vCPUs (Intel Xeon)"}, {"method": "PBE0", "program": "our DFT code", "structure_from": "PBE0", "calculation": "the dielectric response", "values": {"static permittivity": 9.29, "electronic permittivity": 2.17}, "minus_measured": {"static permittivity": 0.69, "electronic permittivity": 0.0}, "vCPU_hours": 0.33, "longest_run": "Our DFT code, PBE0 DFPT Γ-point phonons with their ground state (5 atoms, 128 k-points): 66 s on 16 vCPUs (AMD EPYC)"}, {"method": "r²SCAN with independent particles and HSE06's gap", "program": "our DFT code", "structure_from": "r²SCAN", "calculation": "an absorption spectrum", "values": {"electronic permittivity": 2.19}, "minus_measured": {"electronic permittivity": 0.02}, "vCPU_hours": 0.039, "longest_run": "Our DFT code, r²SCAN single point with independent-particle optics (5 atoms, 256 k-points, 18 empty bands): 7 s on 4 vCPUs (AMD EPYC)"}, {"method": "r²SCAN0", "program": "our DFT code", "structure_from": "r²SCAN0", "calculation": "the dielectric response", "values": {"static permittivity": 7.98, "electronic permittivity": 2.14}, "minus_measured": {"static permittivity": -0.62, "electronic permittivity": -0.03}, "vCPU_hours": 0.34, "longest_run": "Our DFT code, r²SCAN0 DFPT Γ-point phonons with their ground state (5 atoms, 128 k-points): 60 s on 16 vCPUs (AMD EPYC)"}, {"method": "r²SCANh", "program": "our DFT code", "structure_from": "r²SCANh", "calculation": "the dielectric response", "values": {"static permittivity": 8.18, "electronic permittivity": 2.21}, "minus_measured": {"static permittivity": -0.42, "electronic permittivity": 0.04}, "vCPU_hours": 0.28, "longest_run": "Our DFT code, r²SCANh DFPT Γ-point phonons with their ground state (5 atoms, 128 k-points): 52 s on 16 vCPUs (AMD EPYC)"}], "GW and the Bethe–Salpeter equation": [{"method": "r²SCAN with independent particles and G₀W₀'s gap", "program": "our DFT code", "structure_from": "r²SCAN", "calculation": "an absorption spectrum", "values": {"electronic permittivity": 2.06}, "minus_measured": {"electronic permittivity": -0.11}, "vCPU_hours": 0.27, "longest_run": "Our DFT code, G₀W₀@r²SCAN quasiparticle energies with their ground state (5 atoms, 128 k-points, 171 bands, 100 eV screening cutoff): 71 s on 4 vCPUs (Intel Xeon)", "notes_on_the_results": {"notes": ["The compact d levels of Zn converge very slowly with the basis in GW, so where they form a band edge, the gap rests on our DFT code's correction for that basis, and may be off by a few tenths of an eV. But its accuracy isn't established for Zn, where the error may be larger.", "The self-energy's off-diagonal terms, which G₀W₀ usually leaves out, are included here. They change its band gap by −0.16 eV, and that figure may be off by an amount that isn't measured for this crystal."]}}]}}